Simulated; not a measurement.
{"formula": "MgCO3", "space_group": "R-3c", "property": "permittivity and refractive index", "units": {}, "notes": ["An index that is measured with visible or near-infrared light lies above its long-wavelength limit, and the more so the nearer the light is to the gap.", "The starting structure is a measured one from the Crystallography Open Database, with 10 atoms in the primitive cell.", "A method without structure_from relaxed the crystal itself. Its time sums all of its runs on this crystal, with any search of magnetic orders. A method with structure_from starts from that ground state, whose runs its time leaves out, and so does one with relaxed_again_from, which then relaxes the crystal by its own method. Runs on elements and free atoms, which many crystals share, are mostly left out too. Machines differ, so like runs' times can differ severalfold. K-points are counted before symmetry."], "measured": [{"quantity": "refractive index along c", "value": 1.51, "conditions": "for light polarised along c, on a powder", "source": "Swanson et al., NBS Circular 539, 1957"}, {"quantity": "refractive index in the basal plane", "value": 1.7, "conditions": "for light polarised in the basal plane, on a powder", "source": "Swanson et al., NBS Circular 539, 1957"}], "calculated": {"the local density approximation": [{"method": "LDA, of the electrons alone, at long wavelengths", "program": "our DFT code", "structure_from": "LDA", "calculation": "the dielectric response", "qualified_as": {"refractive index along c": "where the measurement's wavelength isn't given", "refractive index in the basal plane": "where the measurement's wavelength isn't given"}, "values": {"refractive index along c": 1.56, "refractive index in the basal plane": 1.75}, "vCPU_hours": 0.074, "longest_run": "Our DFT code, LDA DFPT Γ-point phonons, permittivity and Born charges with their ground state (10 atoms, 100 k-points): 67 s on 4 vCPUs (Intel Xeon)"}], "GGAs": [{"method": "BLYP, of the electrons alone, at long wavelengths", "program": "our DFT code", "structure_from": "BLYP", "calculation": "the dielectric response", "qualified_as": {"refractive index along c": "where the measurement's wavelength isn't given", "refractive index in the basal plane": "where the measurement's wavelength isn't given"}, "values": {"refractive index along c": 1.52, "refractive index in the basal plane": 1.71}, "vCPU_hours": 0.15, "longest_run": "Our DFT code, BLYP DFPT Γ-point phonons, permittivity and Born charges with their ground state (10 atoms, 108 k-points): 2.2 min on 4 vCPUs (Intel Xeon)"}, {"method": "PBE, of the electrons alone, at long wavelengths", "program": "our DFT code", "structure_from": "PBE", "calculation": "the dielectric response", "qualified_as": {"refractive index along c": "where the measurement's wavelength isn't given", "refractive index in the basal plane": "where the measurement's wavelength isn't given"}, "values": {"refractive index along c": 1.53, "refractive index in the basal plane": 1.72}, "vCPU_hours": 0.043, "longest_run": "Our DFT code, PBE DFPT Γ-point phonons, permittivity and Born charges with their ground state (10 atoms, 108 k-points): 39 s on 4 vCPUs (Intel Xeon)"}, {"method": "PBEsol, of the electrons alone, at long wavelengths", "program": "our DFT code", "structure_from": "PBEsol", "calculation": "the dielectric response", "qualified_as": {"refractive index along c": "where the measurement's wavelength isn't given", "refractive index in the basal plane": "where the measurement's wavelength isn't given"}, "values": {"refractive index along c": 1.55, "refractive index in the basal plane": 1.74}, "vCPU_hours": 0.077, "longest_run": "Our DFT code, PBEsol DFPT Γ-point phonons, permittivity and Born charges with their ground state (10 atoms, 100 k-points): 69 s on 4 vCPUs (Intel Xeon)"}, {"method": "revPBE, of the electrons alone, at long wavelengths", "program": "our DFT code", "structure_from": "revPBE", "calculation": "the dielectric response", "qualified_as": {"refractive index along c": "where the measurement's wavelength isn't given", "refractive index in the basal plane": "where the measurement's wavelength isn't given"}, "values": {"refractive index along c": 1.52, "refractive index in the basal plane": 1.71}, "vCPU_hours": 0.14, "longest_run": "Our DFT code, revPBE DFPT Γ-point phonons, permittivity and Born charges with their ground state (10 atoms, 108 k-points): 2.1 min on 4 vCPUs (Intel Xeon)"}, {"method": "RPBE, of the electrons alone, at long wavelengths", "program": "our DFT code", "structure_from": "RPBE", "calculation": "the dielectric response", "qualified_as": {"refractive index along c": "where the measurement's wavelength isn't given", "refractive index in the basal plane": "where the measurement's wavelength isn't given"}, "values": {"refractive index along c": 1.51, "refractive index in the basal plane": 1.71}, "vCPU_hours": 0.14, "longest_run": "Our DFT code, RPBE DFPT Γ-point phonons, permittivity and Born charges with their ground state (10 atoms, 108 k-points): 2.1 min on 4 vCPUs (Intel Xeon)"}], "GGAs with dispersion forces": [{"method": "PBE+D3, of the electrons alone, at long wavelengths", "program": "our DFT code", "structure_from": "PBE+D3", "calculation": "the dielectric response", "qualified_as": {"refractive index along c": "where the measurement's wavelength isn't given", "refractive index in the basal plane": "where the measurement's wavelength isn't given"}, "values": {"refractive index along c": 1.54, "refractive index in the basal plane": 1.73}, "vCPU_hours": 0.058, "longest_run": "Our DFT code, PBE+D3 DFPT Γ-point phonons, permittivity and Born charges with their ground state (10 atoms, 108 k-points): 52 s on 4 vCPUs (Intel Xeon)"}, {"method": "revPBE+D3, of the electrons alone, at long wavelengths", "program": "our DFT code", "structure_from": "revPBE+D3", "calculation": "the dielectric response", "qualified_as": {"refractive index along c": "where the measurement's wavelength isn't given", "refractive index in the basal plane": "where the measurement's wavelength isn't given"}, "values": {"refractive index along c": 1.53, "refractive index in the basal plane": 1.72}, "vCPU_hours": 0.11, "longest_run": "Our DFT code, revPBE+D3 DFPT Γ-point phonons, permittivity and Born charges with their ground state (10 atoms, 108 k-points): 1.7 min on 4 vCPUs (Intel Xeon)"}], "meta-GGAs": [{"method": "r²SCAN+D3, of the electrons alone, at long wavelengths", "program": "our DFT code", "structure_from": "r²SCAN+D3", "calculation": "the dielectric response", "qualified_as": {"refractive index along c": "where the measurement's wavelength isn't given", "refractive index in the basal plane": "where the measurement's wavelength isn't given"}, "values": {"refractive index along c": 1.51, "refractive index in the basal plane": 1.69}, "vCPU_hours": 0.11, "longest_run": "Our DFT code, r²SCAN+D3 DFPT Γ-point phonons, permittivity and Born charges with their ground state (10 atoms, 100 k-points): 24 s on 16 vCPUs (AMD EPYC)"}, {"method": "r²SCAN, of the electrons alone, at long wavelengths", "program": "our DFT code", "structure_from": "r²SCAN", "calculation": "the dielectric response", "qualified_as": {"refractive index along c": "where the measurement's wavelength isn't given", "refractive index in the basal plane": "where the measurement's wavelength isn't given"}, "values": {"refractive index along c": 1.51, "refractive index in the basal plane": 1.69}, "vCPU_hours": 0.16, "longest_run": "Our DFT code, r²SCAN DFPT Γ-point phonons, permittivity and Born charges with their ground state (10 atoms, 100 k-points): 36 s on 16 vCPUs (Intel Xeon)"}, {"method": "r²SCAN, of the electrons alone, at long wavelengths", "program": "VASP 6.6.1", "structure_from": "r²SCAN", "calculation": "the dielectric response", "qualified_as": {"refractive index along c": "where the measurement's wavelength isn't given", "refractive index in the basal plane": "where the measurement's wavelength isn't given"}, "notes": ["VASP calculated the response to a field from finite fields, and the vibrations at Γ from displacements in r²SCAN, for the crystal as our DFT code relaxed it."], "values": {"refractive index along c": 1.5, "refractive index in the basal plane": 1.68}}, {"method": "r²SCAN, of the electrons alone, at long wavelengths", "program": "our DFT code", "structure_from": "r²SCAN+rVV10", "calculation": "the dielectric response", "qualified_as": {"refractive index along c": "where the measurement's wavelength isn't given", "refractive index in the basal plane": "where the measurement's wavelength isn't given"}, "values": {"refractive index along c": 1.51, "refractive index in the basal plane": 1.69}, "vCPU_hours": 1.6, "longest_run": "Our DFT code, r²SCAN+rVV10 finite-difference Γ-point phonons with their ground state (10 atoms, 100 k-points): 5.7 min on 16 vCPUs (Intel Xeon)"}, {"method": "r²SCAN, of the electrons alone, at long wavelengths", "program": "our DFT code", "structure_from": "r²SCAN+D4", "calculation": "the dielectric response", "qualified_as": {"refractive index along c": "where the measurement's wavelength isn't given", "refractive index in the basal plane": "where the measurement's wavelength isn't given"}, "values": {"refractive index along c": 1.51, "refractive index in the basal plane": 1.69}, "vCPU_hours": 0.25, "longest_run": "Our DFT code, r²SCAN DFPT permittivity and Born charges with their ground state (10 atoms, 100 k-points): 66 s on 4 vCPUs (Intel Xeon)"}], "hybrid functionals": [{"method": "B3LYP, of the electrons alone, at long wavelengths", "program": "our DFT code", "structure_from": "B3LYP", "calculation": "the dielectric response", "qualified_as": {"refractive index along c": "where the measurement's wavelength isn't given", "refractive index in the basal plane": "where the measurement's wavelength isn't given"}, "values": {"refractive index along c": 1.49, "refractive index in the basal plane": 1.67}, "vCPU_hours": 1.1, "longest_run": "Our DFT code, B3LYP DFPT Γ-point phonons with their ground state (10 atoms, 108 k-points): 3.5 min on 16 vCPUs (Intel Xeon)"}, {"method": "HSE06+D3, of the electrons alone, at long wavelengths", "program": "our DFT code", "structure_from": "HSE06+D3", "calculation": "the dielectric response", "qualified_as": {"refractive index along c": "where the measurement's wavelength isn't given", "refractive index in the basal plane": "where the measurement's wavelength isn't given"}, "values": {"refractive index along c": 1.5, "refractive index in the basal plane": 1.68}, "vCPU_hours": 2.6, "longest_run": "Our DFT code, HSE06 DFPT permittivity and Born charges with their ground state (10 atoms, 25 k-points, 72-point k-mesh for the field's response in a reduced basis, 3×3×3 k-mesh for the exact exchange in that response): 6.0 min on 16 vCPUs (Intel Xeon)"}, {"method": "HSE06, of the electrons alone, at long wavelengths", "program": "our DFT code", "structure_from": "HSE06", "calculation": "the dielectric response", "qualified_as": {"refractive index along c": "where the measurement's wavelength isn't given", "refractive index in the basal plane": "where the measurement's wavelength isn't given"}, "values": {"refractive index along c": 1.5, "refractive index in the basal plane": 1.67}, "vCPU_hours": 5.3, "longest_run": "Our DFT code, HSE06 DFPT Γ-point phonons with their ground state (10 atoms, 108 k-points): 11 min on 16 vCPUs (Intel Xeon)"}, {"method": "HSEsol, of the electrons alone, at long wavelengths", "program": "our DFT code", "structure_from": "HSEsol", "calculation": "the dielectric response", "qualified_as": {"refractive index along c": "where the measurement's wavelength isn't given", "refractive index in the basal plane": "where the measurement's wavelength isn't given"}, "values": {"refractive index along c": 1.51, "refractive index in the basal plane": 1.68}, "vCPU_hours": 2.4, "longest_run": "Our DFT code, HSEsol DFPT permittivity and Born charges with their ground state (10 atoms, 25 k-points, 72-point k-mesh for the field's response in a reduced basis, 3×3×3 k-mesh for the exact exchange in that response): 6.1 min on 16 vCPUs (Intel Xeon)"}, {"method": "PBE0, of the electrons alone, at long wavelengths", "program": "our DFT code", "structure_from": "PBE0", "calculation": "the dielectric response", "qualified_as": {"refractive index along c": "where the measurement's wavelength isn't given", "refractive index in the basal plane": "where the measurement's wavelength isn't given"}, "values": {"refractive index along c": 1.5, "refractive index in the basal plane": 1.67}, "vCPU_hours": 1.1, "longest_run": "Our DFT code, PBE0 DFPT Γ-point phonons with their ground state (10 atoms, 108 k-points): 3.7 min on 16 vCPUs (AMD EPYC)"}, {"method": "r²SCAN0, of the electrons alone, at long wavelengths", "program": "our DFT code", "structure_from": "r²SCAN0", "calculation": "the dielectric response", "qualified_as": {"refractive index along c": "where the measurement's wavelength isn't given", "refractive index in the basal plane": "where the measurement's wavelength isn't given"}, "values": {"refractive index along c": 1.49, "refractive index in the basal plane": 1.65}, "vCPU_hours": 1.1, "longest_run": "Our DFT code, r²SCAN0 DFPT Γ-point phonons with their ground state (10 atoms, 100 k-points): 3.4 min on 16 vCPUs (Intel Xeon)"}, {"method": "r²SCANh, of the electrons alone, at long wavelengths", "program": "our DFT code", "structure_from": "r²SCANh", "calculation": "the dielectric response", "qualified_as": {"refractive index along c": "where the measurement's wavelength isn't given", "refractive index in the basal plane": "where the measurement's wavelength isn't given"}, "values": {"refractive index along c": 1.5, "refractive index in the basal plane": 1.67}, "vCPU_hours": 3.8, "longest_run": "Our DFT code, r²SCANh DFPT Γ-point phonons with their ground state (10 atoms, 100 k-points): 14 min on 16 vCPUs (Intel Xeon)"}]}}